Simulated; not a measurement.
{"formula": "Tl2Cd2(SO4)3", "space_group": "P2_13", "property": "cell", "units": {"volume": "Å³ per atom", "a": "Å"}, "notes": ["The measured volume is a single paper's, mostly at room temperature, and other papers' can differ from it by 1 or 2%.", "A calculated cell leaves out zero-point and thermal expansion, unless its method names them.", "The starting structure is a measured one from the Crystallography Open Database, with 76 atoms in the primitive cell.", "A method without structure_from relaxed the crystal itself. Its time sums all of its runs on this crystal, with any search of magnetic orders. A method with structure_from starts from that ground state, whose runs its time leaves out, and so does one with relaxed_again_from, which then relaxes the crystal by its own method. Runs on elements and free atoms, which many crystals share, are mostly left out too. Machines differ, so like runs' times can differ severalfold. K-points are counted before symmetry."], "caution": "Some of these results are doubtful; see the notes after them.", "measured": [{"quantity": "volume", "value": 14.89, "conditions": "at 295 K", "source": "Guelylah et al., Acta Crystallographica C, 1996; COD 2005699"}, {"quantity": "a", "value": 10.421, "conditions": "at 295 K", "source": "Guelylah et al., Acta Crystallographica C, 1996; COD 2005699"}], "calculated": {"the local density approximation": [{"method": "LDA", "program": "our DFT code", "values": {"volume": 13.99, "a": 10.207}, "minus_measured": {"volume": -0.9, "a": -0.214}, "volume_above_measured_percent": -6.0, "vCPU_hours": 3.4, "longest_run": "Our DFT code, LDA relaxation (76 atoms, 3×3×3 k-mesh, 16 steps): 6.9 min on 16 vCPUs (Intel Xeon)"}], "GGAs": [{"method": "AM05", "program": "VASP 6.6.1", "values": {"volume": 15.18, "a": 10.487}, "minus_measured": {"volume": 0.29, "a": 0.066}, "volume_above_measured_percent": 1.9}, {"method": "BLYP", "program": "our DFT code", "values": {"volume": 16.33, "a": 10.746}, "minus_measured": {"volume": 1.44, "a": 0.325}, "volume_above_measured_percent": 9.6, "vCPU_hours": 2.8, "longest_run": "Our DFT code, BLYP relaxation (76 atoms, 3×3×3 k-mesh, 16 steps): 4.6 min on 16 vCPUs (AMD EPYC)"}, {"method": "PBE", "program": "our DFT code", "values": {"volume": 15.69, "a": 10.605}, "minus_measured": {"volume": 0.8, "a": 0.184}, "volume_above_measured_percent": 5.4, "vCPU_hours": 2.8, "longest_run": "Our DFT code, PBE relaxation (76 atoms, 3×3×3 k-mesh, 15 steps): 3.9 min on 16 vCPUs (AMD EPYC)"}, {"method": "PBEsol", "program": "our DFT code", "values": {"volume": 14.78, "a": 10.394}, "minus_measured": {"volume": -0.11, "a": -0.027}, "volume_above_measured_percent": -0.8, "vCPU_hours": 3.5, "longest_run": "Our DFT code, PBEsol relaxation (76 atoms, 3×3×3 k-mesh, 12 steps): 2.8 min on 16 vCPUs (AMD EPYC)"}, {"method": "revPBE", "program": "our DFT code", "values": {"volume": 16.46, "a": 10.774}, "minus_measured": {"volume": 1.57, "a": 0.353}, "volume_above_measured_percent": 10.5, "vCPU_hours": 3.3, "longest_run": "Our DFT code, revPBE relaxation (76 atoms, 3×3×3 k-mesh, 15 steps): 7.8 min on 16 vCPUs (Intel Xeon)"}, {"method": "RPBE", "program": "our DFT code", "values": {"volume": 16.69, "a": 10.826}, "minus_measured": {"volume": 1.8, "a": 0.405}, "volume_above_measured_percent": 12.1, "vCPU_hours": 2.6, "longest_run": "Our DFT code, RPBE relaxation (76 atoms, 3×3×3 k-mesh, 15 steps): 4.3 min on 16 vCPUs (AMD EPYC)"}], "GGAs with dispersion forces": [{"method": "BEEF-vdW", "program": "VASP 6.6.1", "values": {"volume": 15.94, "a": 10.659}, "minus_measured": {"volume": 1.05, "a": 0.238}, "volume_above_measured_percent": 7.0}, {"method": "optB86b-vdW", "program": "VASP 6.6.1", "values": {"volume": 14.57, "a": 10.346}, "minus_measured": {"volume": -0.32, "a": -0.075}, "volume_above_measured_percent": -2.1}, {"method": "optB88-vdW", "program": "VASP 6.6.1", "values": {"volume": 14.73, "a": 10.382}, "minus_measured": {"volume": -0.16, "a": -0.039}, "volume_above_measured_percent": -1.1}, {"method": "PBE+D3", "program": "our DFT code", "caution": "Some of these results are doubtful; see the notes after them.", "values": {"volume": 15.42, "a": 10.543}, "minus_measured": {"volume": 0.53, "a": 0.122}, "volume_above_measured_percent": 3.5, "vCPU_hours": 6.5, "longest_run": "Our DFT code, PBE+D3 relaxation (76 atoms, 3×3×3 k-mesh, 17 steps): 15 min on 16 vCPUs (Intel Xeon)"}, {"method": "rev-vdW-DF2", "program": "VASP 6.6.1", "values": {"volume": 14.77, "a": 10.394}, "minus_measured": {"volume": -0.12, "a": -0.027}, "volume_above_measured_percent": -0.8}, {"method": "revPBE+D3", "program": "our DFT code", "caution": "Some of these results are doubtful; see the notes after them.", "values": {"volume": 15.56, "a": 10.575}, "minus_measured": {"volume": 0.67, "a": 0.154}, "volume_above_measured_percent": 4.5, "vCPU_hours": 2.8, "longest_run": "Our DFT code, revPBE+D3 relaxation (76 atoms, 3×3×3 k-mesh, 18 steps): 5.2 min on 16 vCPUs (AMD EPYC)"}, {"method": "rVV10", "program": "VASP 6.6.1", "values": {"volume": 14.79, "a": 10.397}, "minus_measured": {"volume": -0.1, "a": -0.024}, "volume_above_measured_percent": -0.7}, {"method": "vdW-DF-cx", "program": "VASP 6.6.1", "values": {"volume": 14.45, "a": 10.317}, "minus_measured": {"volume": -0.44, "a": -0.104}, "volume_above_measured_percent": -3.0}, {"method": "vdW-DF2", "program": "VASP 6.6.1", "values": {"volume": 15.93, "a": 10.657}, "minus_measured": {"volume": 1.04, "a": 0.236}, "volume_above_measured_percent": 6.9}, {"method": "vdW-DF3-opt2", "program": "VASP 6.6.1", "values": {"volume": 14.56, "a": 10.343}, "minus_measured": {"volume": -0.33, "a": -0.078}, "volume_above_measured_percent": -2.2}], "meta-GGAs": [{"method": "LAK", "program": "VASP 6.6.1", "values": {"volume": 15.05, "a": 10.458}, "minus_measured": {"volume": 0.16, "a": 0.037}, "volume_above_measured_percent": 1.1}, {"method": "MS2", "program": "VASP 6.6.1", "values": {"volume": 14.79, "a": 10.398}, "minus_measured": {"volume": -0.1, "a": -0.023}, "volume_above_measured_percent": -0.7}, {"method": "r²SCAN", "program": "our DFT code", "values": {"volume": 14.84, "a": 10.408}, "minus_measured": {"volume": -0.05, "a": -0.013}, "volume_above_measured_percent": -0.4, "vCPU_hours": 2.2, "H100_GPU_hours": 0.0061, "longest_run": "Our DFT code, r²SCAN relaxation (76 atoms, 3×3×3 k-mesh, 9 steps): 27 min on 4 vCPUs (Intel Xeon Platinum 8488C)"}, {"method": "r²SCAN", "program": "VASP 6.6.1", "values": {"volume": 14.79, "a": 10.397}, "minus_measured": {"volume": -0.1, "a": -0.024}, "volume_above_measured_percent": -0.7}, {"method": "r²SCAN+D3", "program": "our DFT code", "caution": "Some of these results are doubtful; see the notes after them.", "values": {"volume": 14.8, "a": 10.4}, "minus_measured": {"volume": -0.09, "a": -0.021}, "volume_above_measured_percent": -0.6, "vCPU_hours": 2.9, "longest_run": "Our DFT code, r²SCAN+D3 relaxation (76 atoms, 3×3×3 k-mesh, 13 steps): 4.2 min on 16 vCPUs (AMD EPYC)"}, {"method": "r²SCAN+D4", "program": "our DFT code", "values": {"volume": 14.39, "a": 10.303}, "minus_measured": {"volume": -0.5, "a": -0.118}, "volume_above_measured_percent": -3.4, "vCPU_hours": 5.1, "longest_run": "Our DFT code, r²SCAN+D4 relaxation (76 atoms, 3×3×3 k-mesh, 17 steps): 9.5 min on 16 vCPUs (Intel Xeon)"}, {"method": "r²SCAN+rVV10", "program": "our DFT code", "values": {"volume": 14.19, "a": 10.254}, "minus_measured": {"volume": -0.7, "a": -0.167}, "volume_above_measured_percent": -4.7, "vCPU_hours": 6.8, "longest_run": "Our DFT code, r²SCAN+rVV10 relaxation (76 atoms, 3×3×3 k-mesh, 21 steps): 15 min on 16 vCPUs (AMD EPYC)"}, {"method": "SCAN", "program": "VASP 6.6.1", "values": {"volume": 14.66, "a": 10.368}, "minus_measured": {"volume": -0.23, "a": -0.053}, "volume_above_measured_percent": -1.5}], "hybrid functionals": [{"method": "B3LYP", "program": "our DFT code", "values": {"volume": 15.81, "a": 10.63}, "minus_measured": {"volume": 0.92, "a": 0.209}, "volume_above_measured_percent": 6.1, "vCPU_hours": 16, "H100_GPU_hours": 0.0038, "longest_run": "Our DFT code, r²SCAN relaxation (76 atoms, 3×3×3 k-mesh, 9 steps): 27 min on 4 vCPUs (Intel Xeon Platinum 8488C)"}, {"method": "HSE06", "program": "our DFT code", "values": {"volume": 15.34, "a": 10.524}, "minus_measured": {"volume": 0.45, "a": 0.103}, "volume_above_measured_percent": 3.0, "vCPU_hours": 23, "H100_GPU_hours": 0.0038, "longest_run": "Our DFT code, HSE06 relaxation (76 atoms, 4 k-points, 11 steps): 28 min on 32 vCPUs (Intel Xeon)"}, {"method": "HSE06+D3", "program": "our DFT code", "caution": "Some of these results are doubtful; see the notes after them.", "values": {"volume": 15.25, "a": 10.503}, "minus_measured": {"volume": 0.36, "a": 0.082}, "volume_above_measured_percent": 2.4, "vCPU_hours": 20, "longest_run": "Our DFT code, HSE06+D3 relaxation (76 atoms, 4 k-points, 11 steps): 21 min on 32 vCPUs (AMD EPYC)"}, {"method": "HSEsol", "program": "our DFT code", "values": {"volume": 14.68, "a": 10.371}, "minus_measured": {"volume": -0.21, "a": -0.05}, "volume_above_measured_percent": -1.4, "vCPU_hours": 16, "H100_GPU_hours": 0.0038, "longest_run": "Our DFT code, r²SCAN relaxation (76 atoms, 3×3×3 k-mesh, 9 steps): 27 min on 4 vCPUs (Intel Xeon Platinum 8488C)"}, {"method": "PBE0", "program": "our DFT code", "values": {"volume": 15.29, "a": 10.514}, "minus_measured": {"volume": 0.4, "a": 0.093}, "volume_above_measured_percent": 2.7, "vCPU_hours": 13, "H100_GPU_hours": 0.0038, "longest_run": "Our DFT code, r²SCAN relaxation (76 atoms, 3×3×3 k-mesh, 9 steps): 27 min on 4 vCPUs (Intel Xeon Platinum 8488C)"}, {"method": "r²SCAN0", "program": "our DFT code", "values": {"volume": 14.76, "a": 10.391}, "minus_measured": {"volume": -0.13, "a": -0.03}, "volume_above_measured_percent": -0.9, "vCPU_hours": 16, "H100_GPU_hours": 0.0038, "longest_run": "Our DFT code, r²SCAN relaxation (76 atoms, 3×3×3 k-mesh, 9 steps): 27 min on 4 vCPUs (Intel Xeon Platinum 8488C)"}, {"method": "r²SCANh", "program": "our DFT code", "values": {"volume": 14.8, "a": 10.399}, "minus_measured": {"volume": -0.09, "a": -0.022}, "volume_above_measured_percent": -0.6, "vCPU_hours": 14, "H100_GPU_hours": 0.0038, "longest_run": "Our DFT code, r²SCAN relaxation (76 atoms, 3×3×3 k-mesh, 9 steps): 27 min on 4 vCPUs (Intel Xeon Platinum 8488C)"}]}, "without_a_value": [{"methods": ["revTPSS in VASP"], "why": "It gave no result. It was stopped before it finished."}, {"methods": ["OFR2 in VASP"], "why": "Our set-up doesn't run it."}], "notes_on_the_results": {"notes_on_several_methods": [{"methods": ["PBE+D3", "revPBE+D3", "r²SCAN+D3", "HSE06+D3"], "note": "D3's coefficients change steeply with this crystal's size, which may have given it a false cell, energy, modulus or magnetic order."}]}}